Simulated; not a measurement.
{"formula": "BaSn5", "space_group": "P6/mmm", "property": "Sommerfeld coefficient", "units": {"Sommerfeld coefficient": "mJ/(mol K²)"}, "notes": ["A measured coefficient includes the enhancement of the electrons' mass by phonons and by spin fluctuations.", "A value from a ground state's bands leaves out spin–orbit coupling.", "The starting structure is a calculated one from the Materials Project, with 6 atoms in the primitive cell.", "A method without structure_from relaxed the crystal itself. Its time sums all of its runs on this crystal, with any search of magnetic orders. A method with structure_from starts from that ground state, whose runs its time leaves out, and so does one with relaxed_again_from, which then relaxes the crystal by its own method. Runs on elements and free atoms, which many crystals share, are mostly left out too. Machines differ, so like runs' times can differ severalfold. K-points are counted before symmetry."], "measured": [{"quantity": "Sommerfeld coefficient", "value": 10.8, "conditions": "roughly, down to 0.4 K, by relaxation calorimetry, on a single crystal", "source": "Lin et al., arXiv:1201.5861, 2012"}], "calculated": {"the local density approximation": [{"method": "LDA's bands alone, averaged over about 0.1 eV", "program": "our DFT code", "values": {"Sommerfeld coefficient": 6.36}, "minus_measured": {"Sommerfeld coefficient": -4.44}, "vCPU_hours": 0.082, "longest_run": "Our DFT code, LDA relaxation (6 atoms, 294 k-points, 5 steps): 15 s on 4 vCPUs (Intel Xeon)"}], "GGAs": [{"method": "AM05's bands alone, averaged over about 0.1 eV", "program": "VASP 6.6.1", "values": {"Sommerfeld coefficient": 7.3}, "minus_measured": {"Sommerfeld coefficient": -3.5}}, {"method": "BLYP's bands alone, averaged over about 0.1 eV", "program": "our DFT code", "values": {"Sommerfeld coefficient": 8.01}, "minus_measured": {"Sommerfeld coefficient": -2.79}, "vCPU_hours": 0.09, "longest_run": "Our DFT code, BLYP single point with band energies (6 atoms, 294 k-points, bands at 109 k-points): 21 s on 4 vCPUs (Intel Xeon)"}, {"method": "PBE's bands alone, averaged over about 0.1 eV", "program": "our DFT code", "values": {"Sommerfeld coefficient": 7.35}, "minus_measured": {"Sommerfeld coefficient": -3.45}, "vCPU_hours": 0.093, "longest_run": "Our DFT code, PBE single point with band energies (6 atoms, 294 k-points, bands at 109 k-points): 25 s on 4 vCPUs (Intel Xeon)"}, {"method": "PBEsol's bands alone, averaged over about 0.1 eV", "program": "our DFT code", "values": {"Sommerfeld coefficient": 6.56}, "minus_measured": {"Sommerfeld coefficient": -4.24}, "vCPU_hours": 0.077, "longest_run": "Our DFT code, PBEsol single point with band energies (6 atoms, 384 k-points, bands at 132 k-points): 22 s on 4 vCPUs (AMD EPYC)"}, {"method": "revPBE's bands alone, averaged over about 0.1 eV", "program": "our DFT code", "values": {"Sommerfeld coefficient": 7.49}, "minus_measured": {"Sommerfeld coefficient": -3.31}, "vCPU_hours": 0.089, "longest_run": "Our DFT code, revPBE single point with band energies (6 atoms, 294 k-points, bands at 109 k-points): 19 s on 4 vCPUs (Intel Xeon)"}, {"method": "RPBE's bands alone, averaged over about 0.1 eV", "program": "our DFT code", "values": {"Sommerfeld coefficient": 7.54}, "minus_measured": {"Sommerfeld coefficient": -3.26}, "vCPU_hours": 0.073, "longest_run": "Our DFT code, RPBE relaxation (6 atoms, 567 k-points, 5 steps): 19 s on 4 vCPUs (Intel Xeon)"}], "GGAs with dispersion forces": [{"method": "BEEF-vdW's bands alone, averaged over about 0.1 eV", "program": "VASP 6.6.1", "values": {"Sommerfeld coefficient": 8.17}, "minus_measured": {"Sommerfeld coefficient": -2.63}}, {"method": "optB86b-vdW's bands alone, averaged over about 0.1 eV", "program": "VASP 6.6.1", "values": {"Sommerfeld coefficient": 7.73}, "minus_measured": {"Sommerfeld coefficient": -3.07}}, {"method": "optB88-vdW's bands alone, averaged over about 0.1 eV", "program": "VASP 6.6.1", "values": {"Sommerfeld coefficient": 8.33}, "minus_measured": {"Sommerfeld coefficient": -2.47}}, {"method": "PBE+D3's bands alone, averaged over about 0.1 eV", "program": "our DFT code", "values": {"Sommerfeld coefficient": 6.84}, "minus_measured": {"Sommerfeld coefficient": -3.96}, "vCPU_hours": 0.074, "longest_run": "Our DFT code, PBE+D3 relaxation (6 atoms, 567 k-points, 4 steps): 16 s on 4 vCPUs (Intel Xeon)"}, {"method": "rev-vdW-DF2's bands alone, averaged over about 0.1 eV", "program": "VASP 6.6.1", "values": {"Sommerfeld coefficient": 7.88}, "minus_measured": {"Sommerfeld coefficient": -2.92}}, {"method": "revPBE+D3's bands alone, averaged over about 0.1 eV", "program": "our DFT code", "values": {"Sommerfeld coefficient": 6.59}, "minus_measured": {"Sommerfeld coefficient": -4.21}, "vCPU_hours": 0.077, "longest_run": "Our DFT code, revPBE+D3 relaxation (6 atoms, 700 k-points, 4 steps): 16 s on 4 vCPUs (Intel Xeon)"}, {"method": "rVV10's bands alone, averaged over about 0.1 eV", "program": "VASP 6.6.1", "values": {"Sommerfeld coefficient": 8.17}, "minus_measured": {"Sommerfeld coefficient": -2.63}}, {"method": "vdW-DF-cx's bands alone, averaged over about 0.1 eV", "program": "VASP 6.6.1", "values": {"Sommerfeld coefficient": 7.37}, "minus_measured": {"Sommerfeld coefficient": -3.43}}, {"method": "vdW-DF2's bands alone, averaged over about 0.1 eV", "program": "VASP 6.6.1", "values": {"Sommerfeld coefficient": 7.51}, "minus_measured": {"Sommerfeld coefficient": -3.29}}, {"method": "vdW-DF3-opt2's bands alone, averaged over about 0.1 eV", "program": "VASP 6.6.1", "values": {"Sommerfeld coefficient": 7.8}, "minus_measured": {"Sommerfeld coefficient": -3.0}}], "meta-GGAs": [{"method": "LAK's bands alone, averaged over about 0.1 eV", "program": "VASP 6.6.1", "values": {"Sommerfeld coefficient": 7.42}, "minus_measured": {"Sommerfeld coefficient": -3.38}}, {"method": "MS2's bands alone, averaged over about 0.1 eV", "program": "VASP 6.6.1", "values": {"Sommerfeld coefficient": 7.41}, "minus_measured": {"Sommerfeld coefficient": -3.39}}, {"method": "r²SCAN's bands alone, averaged over about 0.1 eV", "program": "our DFT code", "values": {"Sommerfeld coefficient": 6.83}, "minus_measured": {"Sommerfeld coefficient": -3.97}, "vCPU_hours": 0.1, "longest_run": "Our DFT code, r²SCAN single point with band energies (6 atoms, 384 k-points, bands at 109 k-points): 16 s on 4 vCPUs (AMD EPYC)"}, {"method": "r²SCAN's bands alone, averaged over about 0.1 eV", "program": "VASP 6.6.1", "values": {"Sommerfeld coefficient": 7.11}, "minus_measured": {"Sommerfeld coefficient": -3.69}}, {"method": "r²SCAN+D3's bands alone, averaged over about 0.1 eV", "program": "our DFT code", "values": {"Sommerfeld coefficient": 6.61}, "minus_measured": {"Sommerfeld coefficient": -4.19}, "vCPU_hours": 0.11, "longest_run": "Our DFT code, r²SCAN+D3 single point with band energies (6 atoms, 384 k-points, bands at 109 k-points): 23 s on 4 vCPUs (Intel Xeon)"}, {"method": "r²SCAN+D4's bands alone, averaged over about 0.1 eV", "program": "our DFT code", "values": {"Sommerfeld coefficient": 6.69}, "minus_measured": {"Sommerfeld coefficient": -4.11}, "vCPU_hours": 0.086, "longest_run": "Our DFT code, r²SCAN+D4 relaxation (6 atoms, 245 k-points, 5 steps): 14 s on 4 vCPUs (Intel Xeon)"}, {"method": "r²SCAN+rVV10's bands alone, averaged over about 0.1 eV", "program": "our DFT code", "values": {"Sommerfeld coefficient": 6.63}, "minus_measured": {"Sommerfeld coefficient": -4.17}, "vCPU_hours": 0.13, "longest_run": "Our DFT code, r²SCAN+rVV10 single point with band energies (6 atoms, 384 k-points, bands at 109 k-points): 22 s on 4 vCPUs (Intel Xeon)"}, {"method": "SCAN's bands alone, averaged over about 0.1 eV", "program": "VASP 6.6.1", "values": {"Sommerfeld coefficient": 7.38}, "minus_measured": {"Sommerfeld coefficient": -3.42}}]}, "without_a_value": [{"methods": ["revTPSS in VASP"], "why": "Our set-up doesn't run it."}, {"methods": ["OFR2 in VASP"], "why": "Our set-up doesn't run it."}]}